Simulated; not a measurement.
{"formula": "CdTe", "space_group": "F-43m", "property": "cell", "units": {"volume": "Å³ per atom", "a": "Å"}, "notes": ["The measured volume is a single paper's, mostly at room temperature, and other papers' can differ from it by 1 or 2%.", "A calculated cell leaves out zero-point and thermal expansion, unless its method names them.", "The starting structure is a measured one from the Crystallography Open Database, with 2 atoms in the primitive cell.", "A method without structure_from relaxed the crystal itself. Its time sums all of its runs on this crystal, with any search of magnetic orders. A method with structure_from starts from that ground state, whose runs its time leaves out, and so does one with relaxed_again_from, which then relaxes the crystal by its own method. Runs on elements and free atoms, which many crystals share, are mostly left out too. Machines differ, so like runs' times can differ severalfold. K-points are counted before symmetry."], "measured": [{"quantity": "volume", "value": 34.01, "conditions": "at an unlisted temperature", "source": "Wyckoff, Crystal Structures, volume 1, 1963; COD 9008840"}, {"quantity": "a", "value": 6.48, "conditions": "at an unlisted temperature", "source": "Wyckoff, Crystal Structures, volume 1, 1963; COD 9008840"}], "calculated": {"the local density approximation": [{"method": "LDA", "program": "our DFT code", "values": {"volume": 32.92, "a": 6.41}, "minus_measured": {"volume": -1.09, "a": -0.07}, "volume_above_measured_percent": -3.2, "vCPU_hours": 0.014, "longest_run": "Our DFT code, LDA relaxation (2 atoms, 7×7×7 k-mesh, 4 steps): 4 s on 4 vCPUs (Intel Xeon)"}], "GGAs": [{"method": "AM05", "program": "VASP 6.6.1", "values": {"volume": 34.66, "a": 6.521}, "minus_measured": {"volume": 0.65, "a": 0.041}, "volume_above_measured_percent": 1.9}, {"method": "BLYP", "program": "our DFT code", "values": {"volume": 38.66, "a": 6.763}, "minus_measured": {"volume": 4.65, "a": 0.283}, "volume_above_measured_percent": 13.7, "vCPU_hours": 0.032, "longest_run": "Our DFT code, BLYP relaxation (2 atoms, 7×7×7 k-mesh, 8 steps): 9 s on 4 vCPUs (Intel Xeon)"}, {"method": "PBE", "program": "VASP 6.6.1", "values": {"volume": 36.21, "a": 6.617}, "minus_measured": {"volume": 2.2, "a": 0.137}, "volume_above_measured_percent": 6.5}, {"method": "PBE", "program": "our DFT code", "values": {"volume": 36.23, "a": 6.618}, "minus_measured": {"volume": 2.22, "a": 0.138}, "volume_above_measured_percent": 6.5, "vCPU_hours": 0.03, "longest_run": "Our DFT code, PBE relaxation (2 atoms, 7×7×7 k-mesh, 5 steps): 15 s on 4 vCPUs (Intel Xeon)"}, {"method": "PBEsol", "program": "our DFT code", "values": {"volume": 34.16, "a": 6.489}, "minus_measured": {"volume": 0.15, "a": 0.009}, "volume_above_measured_percent": 0.4, "vCPU_hours": 0.021, "longest_run": "Our DFT code, PBEsol single point (2 atoms, 5×5×5 k-mesh, spin-polarised): 7 s on 4 vCPUs (Intel Xeon)"}, {"method": "PBEsol", "program": "VASP 6.6.1", "values": {"volume": 34.19, "a": 6.491}, "minus_measured": {"volume": 0.18, "a": 0.011}, "volume_above_measured_percent": 0.5}, {"method": "revPBE", "program": "our DFT code", "values": {"volume": 37.44, "a": 6.691}, "minus_measured": {"volume": 3.43, "a": 0.211}, "volume_above_measured_percent": 10.1, "vCPU_hours": 0.021, "longest_run": "Our DFT code, revPBE relaxation (2 atoms, 7×7×7 k-mesh, 7 steps): 8 s on 4 vCPUs (Intel Xeon)"}, {"method": "RPBE", "program": "our DFT code", "values": {"volume": 37.91, "a": 6.719}, "minus_measured": {"volume": 3.9, "a": 0.239}, "volume_above_measured_percent": 11.5, "vCPU_hours": 0.022, "longest_run": "Our DFT code, RPBE relaxation (2 atoms, 7×7×7 k-mesh, 7 steps): 8 s on 4 vCPUs (Intel Xeon)"}, {"method": "PBEsol, at 300 K with vibrations, on the crystal relaxed again in that", "program": "Our DFT code; the learned potential PET-OMAD; the learned potential PET-MAD; the learned potential PET-OMat", "relaxed_again_from": "r²SCAN+rVV10", "calculation": "quasi-harmonic phonons", "notes": ["Learned potentials only chose its wavevectors and screened its stability."], "values": {"volume": 34.35}, "details": {"volume": "and 34.17 without them"}, "minus_measured": {"volume": 0.34}, "vCPU_hours": 6.1, "longest_run": "Our DFT code, PBEsol single point (12 atoms, 150 k-points): 72 s on 16 vCPUs (Intel Xeon)"}], "GGAs with dispersion forces": [{"method": "BEEF-vdW", "program": "VASP 6.6.1", "values": {"volume": 37.23, "a": 6.678}, "minus_measured": {"volume": 3.22, "a": 0.198}, "volume_above_measured_percent": 9.5}, {"method": "optB86b-vdW", "program": "VASP 6.6.1", "values": {"volume": 35.06, "a": 6.546}, "minus_measured": {"volume": 1.05, "a": 0.066}, "volume_above_measured_percent": 3.1}, {"method": "optB88-vdW", "program": "VASP 6.6.1", "values": {"volume": 35.71, "a": 6.586}, "minus_measured": {"volume": 1.7, "a": 0.106}, "volume_above_measured_percent": 5.0}, {"method": "PBE+D3", "program": "our DFT code", "values": {"volume": 34.59, "a": 6.517}, "minus_measured": {"volume": 0.58, "a": 0.037}, "volume_above_measured_percent": 1.7, "vCPU_hours": 0.032, "longest_run": "Our DFT code, PBE+D3 relaxation (2 atoms, 7×7×7 k-mesh, 5 steps): 14 s on 4 vCPUs (Intel Xeon)"}, {"method": "rev-vdW-DF2", "program": "VASP 6.6.1", "values": {"volume": 35.23, "a": 6.556}, "minus_measured": {"volume": 1.22, "a": 0.076}, "volume_above_measured_percent": 3.6}, {"method": "revPBE+D3", "program": "our DFT code", "values": {"volume": 34.13, "a": 6.488}, "minus_measured": {"volume": 0.12, "a": 0.008}, "volume_above_measured_percent": 0.4, "vCPU_hours": 0.019, "longest_run": "Our DFT code, revPBE+D3 relaxation (2 atoms, 7×7×7 k-mesh, 5 steps): 6 s on 4 vCPUs (Intel Xeon)"}, {"method": "rVV10", "program": "VASP 6.6.1", "values": {"volume": 36.43, "a": 6.63}, "minus_measured": {"volume": 2.42, "a": 0.15}, "volume_above_measured_percent": 7.1}, {"method": "vdW-DF-cx", "program": "VASP 6.6.1", "values": {"volume": 34.54, "a": 6.513}, "minus_measured": {"volume": 0.53, "a": 0.033}, "volume_above_measured_percent": 1.6}, {"method": "vdW-DF2", "program": "VASP 6.6.1", "values": {"volume": 39.36, "a": 6.803}, "minus_measured": {"volume": 5.35, "a": 0.323}, "volume_above_measured_percent": 15.7}, {"method": "vdW-DF3-opt2", "program": "VASP 6.6.1", "values": {"volume": 34.99, "a": 6.542}, "minus_measured": {"volume": 0.98, "a": 0.062}, "volume_above_measured_percent": 2.9}], "meta-GGAs": [{"method": "LAK", "program": "VASP 6.6.1", "values": {"volume": 37.46, "a": 6.692}, "minus_measured": {"volume": 3.45, "a": 0.212}, "volume_above_measured_percent": 10.1}, {"method": "MS2", "program": "VASP 6.6.1", "values": {"volume": 34.43, "a": 6.506}, "minus_measured": {"volume": 0.42, "a": 0.026}, "volume_above_measured_percent": 1.2}, {"method": "OFR2", "program": "VASP 6.6.1", "values": {"volume": 34.23, "a": 6.494}, "minus_measured": {"volume": 0.22, "a": 0.014}, "volume_above_measured_percent": 0.6}, {"method": "revTPSS", "program": "VASP 6.6.1", "values": {"volume": 35.12, "a": 6.55}, "minus_measured": {"volume": 1.11, "a": 0.07}, "volume_above_measured_percent": 3.3}, {"method": "r²SCAN", "program": "our DFT code", "values": {"volume": 35.25, "a": 6.558}, "minus_measured": {"volume": 1.24, "a": 0.078}, "volume_above_measured_percent": 3.6, "vCPU_hours": 0.034, "longest_run": "Our DFT code, r²SCAN single point (2 atoms, 5×5×5 k-mesh, spin-polarised): 12 s on 4 vCPUs (Intel Xeon)"}, {"method": "r²SCAN", "program": "VASP 6.6.1", "values": {"volume": 35.19, "a": 6.554}, "minus_measured": {"volume": 1.18, "a": 0.074}, "volume_above_measured_percent": 3.5}, {"method": "r²SCAN", "program": "ABINIT 10.8.3", "values": {"volume": 35.3, "a": 6.561}, "minus_measured": {"volume": 1.29, "a": 0.081}, "volume_above_measured_percent": 3.8}, {"method": "r²SCAN+D3", "program": "our DFT code", "values": {"volume": 34.66, "a": 6.521}, "minus_measured": {"volume": 0.65, "a": 0.041}, "volume_above_measured_percent": 1.9, "vCPU_hours": 0.02, "longest_run": "Our DFT code, r²SCAN+D3 single point (2 atoms, 5×5×5 k-mesh, spin-polarised): 7 s on 4 vCPUs (Intel Xeon)"}, {"method": "r²SCAN+D4", "program": "our DFT code", "values": {"volume": 34.84, "a": 6.532}, "minus_measured": {"volume": 0.83, "a": 0.052}, "volume_above_measured_percent": 2.4, "vCPU_hours": 0.021, "longest_run": "Our DFT code, r²SCAN+D4 single point (2 atoms, 5×5×5 k-mesh, spin-polarised): 7 s on 4 vCPUs (Intel Xeon)"}, {"method": "r²SCAN+rVV10", "program": "our DFT code", "values": {"volume": 34.65, "a": 6.52}, "minus_measured": {"volume": 0.64, "a": 0.04}, "volume_above_measured_percent": 1.9, "vCPU_hours": 0.044, "longest_run": "Our DFT code, r²SCAN+rVV10 single point (2 atoms, 5×5×5 k-mesh): 13 s on 4 vCPUs (Intel Xeon)"}, {"method": "r²SCAN-L", "program": "VASP 6.6.1", "values": {"volume": 35.51, "a": 6.574}, "minus_measured": {"volume": 1.5, "a": 0.094}, "volume_above_measured_percent": 4.4}, {"method": "SCAN", "program": "VASP 6.6.1", "values": {"volume": 34.82, "a": 6.531}, "minus_measured": {"volume": 0.81, "a": 0.051}, "volume_above_measured_percent": 2.4}, {"method": "r²SCAN+rVV10, at 300 K with vibrations", "program": "Our DFT code; the learned potential PET-OMAD; the learned potential PET-MAD; the learned potential PET-OMat", "structure_from": "r²SCAN+rVV10", "calculation": "quasi-harmonic phonons", "notes": ["Learned potentials only chose its wavevectors and screened its stability."], "values": {"volume": 34.81}, "details": {"volume": "and 34.65 without them"}, "minus_measured": {"volume": 0.8}, "vCPU_hours": 22, "longest_run": "Our DFT code, r²SCAN+rVV10 single point (12 atoms, 4×4×4 k-mesh): 5.0 min on 16 vCPUs (Intel Xeon)"}], "hybrid functionals": [{"method": "B3LYP", "program": "our DFT code", "values": {"volume": 37.27, "a": 6.681}, "minus_measured": {"volume": 3.26, "a": 0.201}, "volume_above_measured_percent": 9.6, "vCPU_hours": 0.33, "longest_run": "Our DFT code, B3LYP relaxation (2 atoms, 4×4×4 k-mesh, 5 steps): 58 s on 16 vCPUs (Intel Xeon)"}, {"method": "HSE06", "program": "our DFT code", "values": {"volume": 35.5, "a": 6.573}, "minus_measured": {"volume": 1.49, "a": 0.093}, "volume_above_measured_percent": 4.4, "vCPU_hours": 0.15, "longest_run": "Our DFT code, r²SCAN single point (2 atoms, 5×5×5 k-mesh, spin-polarised): 12 s on 4 vCPUs (Intel Xeon)"}, {"method": "HSE06", "program": "VASP 6.6.1", "values": {"volume": 35.36, "a": 6.565}, "minus_measured": {"volume": 1.35, "a": 0.085}, "volume_above_measured_percent": 4.0}, {"method": "HSE06+D3", "program": "our DFT code", "values": {"volume": 33.49, "a": 6.447}, "minus_measured": {"volume": -0.52, "a": -0.033}, "volume_above_measured_percent": -1.5, "vCPU_hours": 0.33, "longest_run": "Our DFT code, HSE06+D3 relaxation (2 atoms, 4×4×4 k-mesh, 4 steps): 28 s on 16 vCPUs (Intel Xeon)"}, {"method": "HSEsol", "program": "our DFT code", "values": {"volume": 33.96, "a": 6.477}, "minus_measured": {"volume": -0.05, "a": -0.003}, "volume_above_measured_percent": -0.1, "vCPU_hours": 0.47, "longest_run": "Our DFT code, HSEsol relaxation (2 atoms, 4×4×4 k-mesh, 5 steps): 81 s on 16 vCPUs (Intel Xeon)"}, {"method": "PBE0", "program": "our DFT code", "values": {"volume": 35.39, "a": 6.566}, "minus_measured": {"volume": 1.38, "a": 0.086}, "volume_above_measured_percent": 4.1, "vCPU_hours": 0.38, "longest_run": "Our DFT code, PBE0 relaxation (2 atoms, 4×4×4 k-mesh, 4 steps): 65 s on 16 vCPUs (Intel Xeon)"}, {"method": "r²SCAN0", "program": "our DFT code", "values": {"volume": 34.94, "a": 6.538}, "minus_measured": {"volume": 0.93, "a": 0.058}, "volume_above_measured_percent": 2.7, "vCPU_hours": 0.31, "longest_run": "Our DFT code, r²SCAN0 relaxation (2 atoms, 4×4×4 k-mesh, 4 steps): 55 s on 16 vCPUs (Intel Xeon)"}, {"method": "r²SCANh", "program": "our DFT code", "values": {"volume": 35.19, "a": 6.554}, "minus_measured": {"volume": 1.18, "a": 0.074}, "volume_above_measured_percent": 3.5, "vCPU_hours": 0.22, "longest_run": "Our DFT code, r²SCANh relaxation (2 atoms, 4×4×4 k-mesh, 3 steps): 29 s on 16 vCPUs (Intel Xeon)"}], "quantum Monte Carlo and coupled clusters": [{"method": "AFQMC", "program": "Our DFT code; VASP 6.6.1", "structure_from": "r²SCAN+rVV10", "calculation": "AFQMC on the volume", "qualified_as": {"volume": "in a supercell of 8 atoms, carried to the infinite crystal by the RPA"}, "uncertainty_of_the_calculation": {"volume": 0.37}, "notes": ["Our DFT code calculated the energy by auxiliary-field quantum Monte Carlo (AFQMC) at 31.35, 34.65 and 38.30 Å³ per atom, in a supercell of 8 atoms at one k-point, with a basis made from PBEsol's orbitals. VASP carried it to the infinite crystal by the random-phase approximation (RPA) on Hartree–Fock orbitals."], "values": {"volume": 34.2}, "minus_measured": {"volume": 0.19}}]}}